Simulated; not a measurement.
{"formula": "Bi2Te3", "space_group": "R-3m", "property": "stiffness", "units": {"bulk modulus": "GPa", "isotropic shear modulus": "GPa", "isotropic Young's modulus": "GPa", "elastic constant C₁₁": "GPa", "elastic constant C₁₂": "GPa", "elastic constant C₁₃": "GPa", "elastic constant C₃₃": "GPa", "elastic constant C₄₄": "GPa"}, "notes": ["Crystals usually soften as they warm, so a modulus that is measured at room temperature tends to lie below the true one at 0 K.", "The starting structure is a measured one from the Crystallography Open Database, with 5 atoms in the primitive cell.", "A method without structure_from relaxed the crystal itself. Its time sums all of its runs on this crystal, with any search of magnetic orders. A method with structure_from starts from that ground state, whose runs its time leaves out, and so does one with relaxed_again_from, which then relaxes the crystal by its own method. Runs on elements and free atoms, which many crystals share, are mostly left out too. Machines differ, so like runs' times can differ severalfold. K-points are counted before symmetry."], "caution": "Some of these results are doubtful; see the notes after them.", "measured": [{"quantity": "bulk modulus", "value": 37.4, "conditions": "at room temperature", "source": "quoted by Chen et al., Applied Physics Letters, 2011"}, {"quantity": "isotropic shear modulus", "value": 18, "conditions": "at 300 K, by resonant ultrasound spectroscopy, on a polycrystal", "source": "Peng, thesis, 2021"}, {"quantity": "isotropic Young's modulus", "value": 47, "conditions": "at 300 K, by resonant ultrasound spectroscopy, on a polycrystal", "source": "Peng, thesis, 2021"}, {"quantity": "elastic constant C₁₁", "value": 68.5, "conditions": "at 280 K, by ultrasound, on a single crystal", "source": "quoted by Bessas et al., Physical Review B, 2012"}, {"quantity": "elastic constant C₁₂", "value": 21.8, "conditions": "at 280 K, by ultrasound, on a single crystal", "source": "quoted by Bessas et al., Physical Review B, 2012"}, {"quantity": "elastic constant C₁₃", "value": 27, "conditions": "at 280 K, by ultrasound, on a single crystal", "source": "quoted by Bessas et al., Physical Review B, 2012"}, {"quantity": "elastic constant C₃₃", "value": 47.7, "conditions": "at 280 K, by ultrasound, on a single crystal", "source": "quoted by Bessas et al., Physical Review B, 2012"}, {"quantity": "elastic constant C₄₄", "value": 27.4, "conditions": "at room temperature, on a single crystal", "source": "quoted by Yousefpour and Bhattacharya, arXiv:2612.09144, 2026"}], "calculated": {"the local density approximation": [{"method": "LDA", "program": "our DFT code", "structure_from": "LDA", "calculation": "small strains", "values": {"bulk modulus": 40.7, "isotropic shear modulus": 24.7, "isotropic Young's modulus": 61.7, "elastic constant C₁₁": 79.7, "elastic constant C₁₂": 20.6, "elastic constant C₁₃": 29.2, "elastic constant C₃₃": 52.7, "elastic constant C₄₄": 36.2}, "minus_measured": {"bulk modulus": 3.3, "isotropic shear modulus": 6.7, "isotropic Young's modulus": 14.7, "elastic constant C₁₁": 11.2, "elastic constant C₁₂": -1.2, "elastic constant C₁₃": 2.2, "elastic constant C₃₃": 5.0, "elastic constant C₄₄": 8.8}, "vCPU_hours": 2.6, "longest_run": "Our DFT code, LDA relaxation in a fixed cell for the elastic constants (5 atoms, 16×16×16 k-mesh, 4 steps): 3.9 min on 16 vCPUs (Intel Xeon)"}], "GGAs": [{"method": "AM05", "program": "VASP 6.6.1", "structure_from": "AM05", "calculation": "small strains", "qualified_as": {"elastic constant C₁₁": "from a calculation that gave no moduli", "elastic constant C₁₂": "from a calculation that gave no moduli", "elastic constant C₁₃": "from a calculation that gave no moduli", "elastic constant C₃₃": "from a calculation that gave no moduli", "elastic constant C₄₄": "from a calculation that gave no moduli"}, "caution": "Some of these results are doubtful; see the notes after them.", "values": {"elastic constant C₁₁": 35.9, "elastic constant C₁₂": 8.9, "elastic constant C₁₃": 0.2, "elastic constant C₃₃": 0.4, "elastic constant C₄₄": 0.1}}, {"method": "BLYP", "program": "our DFT code", "structure_from": "BLYP", "calculation": "small strains", "qualified_as": {"elastic constant C₁₁": "from a calculation that gave no moduli", "elastic constant C₁₂": "from a calculation that gave no moduli", "elastic constant C₁₃": "from a calculation that gave no moduli", "elastic constant C₃₃": "from a calculation that gave no moduli", "elastic constant C₄₄": "from a calculation that gave no moduli"}, "caution": "Some of these results are doubtful; see the notes after them.", "values": {"elastic constant C₁₁": 30.9, "elastic constant C₁₂": 6.6, "elastic constant C₁₃": 0.0, "elastic constant C₃₃": 0.3, "elastic constant C₄₄": 0.3}, "vCPU_hours": 0.37, "longest_run": "Our DFT code, BLYP relaxation in a fixed cell for the elastic constants (5 atoms, 196 k-points, 3 steps): 27 s on 16 vCPUs (Intel Xeon)"}, {"method": "PBE", "program": "our DFT code", "structure_from": "PBE", "calculation": "small strains", "values": {"isotropic shear modulus": 10.5, "isotropic Young's modulus": 25.2, "elastic constant C₁₁": 54.2, "elastic constant C₁₂": 13.7, "elastic constant C₁₃": 6.9, "elastic constant C₃₃": 9.2, "elastic constant C₄₄": 7.3}, "minus_measured": {"isotropic shear modulus": -7.5, "isotropic Young's modulus": -21.8, "elastic constant C₁₁": -14.3, "elastic constant C₁₂": -8.1, "elastic constant C₁₃": -20.1, "elastic constant C₃₃": -38.5, "elastic constant C₄₄": -20.1}, "vCPU_hours": 0.38, "longest_run": "Our DFT code, PBE relaxation in a fixed cell for the elastic constants (5 atoms, 392 k-points, 4 steps): 38 s on 16 vCPUs (Intel Xeon)", "time_is_shared_with": ["PBE, Hill's mean", "PBE, Reuss's bound, as under hydrostatic pressure"]}, {"method": "PBE, Hill's mean", "program": "our DFT code", "structure_from": "PBE", "calculation": "small strains", "values": {"bulk modulus": 14.1}, "minus_measured": {"bulk modulus": -23.3}, "vCPU_hours": 0.38, "longest_run": "Our DFT code, PBE relaxation in a fixed cell for the elastic constants (5 atoms, 392 k-points, 4 steps): 38 s on 16 vCPUs (Intel Xeon)", "time_is_shared_with": ["PBE, Reuss's bound, as under hydrostatic pressure", "PBE"]}, {"method": "PBE, Reuss's bound, as under hydrostatic pressure", "program": "our DFT code", "structure_from": "PBE", "calculation": "small strains", "values": {"bulk modulus": 9.02}, "minus_measured": {"bulk modulus": -28.38}, "vCPU_hours": 0.38, "longest_run": "Our DFT code, PBE relaxation in a fixed cell for the elastic constants (5 atoms, 392 k-points, 4 steps): 38 s on 16 vCPUs (Intel Xeon)", "time_is_shared_with": ["PBE, Hill's mean", "PBE"]}, {"method": "PBEsol", "program": "our DFT code", "structure_from": "PBEsol", "calculation": "small strains", "values": {"isotropic shear modulus": 21.5, "isotropic Young's modulus": 53.3, "elastic constant C₁₁": 72.3, "elastic constant C₁₂": 18.4, "elastic constant C₁₃": 23.1, "elastic constant C₃₃": 40.4, "elastic constant C₄₄": 29.3}, "minus_measured": {"isotropic shear modulus": 3.5, "isotropic Young's modulus": 6.3, "elastic constant C₁₁": 3.8, "elastic constant C₁₂": -3.4, "elastic constant C₁₃": -3.9, "elastic constant C₃₃": -7.3, "elastic constant C₄₄": 1.9}, "vCPU_hours": 2.5, "longest_run": "Our DFT code, PBEsol relaxation in a fixed cell for the elastic constants (5 atoms, 16×16×16 k-mesh, 4 steps): 3.5 min on 16 vCPUs (Intel Xeon)", "time_is_shared_with": ["PBEsol, Hill's mean", "PBEsol, Reuss's bound, as under hydrostatic pressure"]}, {"method": "PBEsol, Hill's mean", "program": "our DFT code", "structure_from": "PBEsol", "calculation": "small strains", "values": {"bulk modulus": 33.9}, "minus_measured": {"bulk modulus": -3.5}, "vCPU_hours": 2.5, "longest_run": "Our DFT code, PBEsol relaxation in a fixed cell for the elastic constants (5 atoms, 16×16×16 k-mesh, 4 steps): 3.5 min on 16 vCPUs (Intel Xeon)", "time_is_shared_with": ["PBEsol, Reuss's bound, as under hydrostatic pressure", "PBEsol"]}, {"method": "PBEsol, Reuss's bound, as under hydrostatic pressure", "program": "our DFT code", "structure_from": "PBEsol", "calculation": "small strains", "values": {"bulk modulus": 32.8}, "minus_measured": {"bulk modulus": -4.6}, "vCPU_hours": 2.5, "longest_run": "Our DFT code, PBEsol relaxation in a fixed cell for the elastic constants (5 atoms, 16×16×16 k-mesh, 4 steps): 3.5 min on 16 vCPUs (Intel Xeon)", "time_is_shared_with": ["PBEsol, Hill's mean", "PBEsol"]}, {"method": "revPBE", "program": "our DFT code", "structure_from": "revPBE", "calculation": "small strains", "qualified_as": {"elastic constant C₁₁": "from a calculation that gave no moduli", "elastic constant C₁₂": "from a calculation that gave no moduli", "elastic constant C₁₃": "from a calculation that gave no moduli", "elastic constant C₃₃": "from a calculation that gave no moduli", "elastic constant C₄₄": "from a calculation that gave no moduli"}, "caution": "Some of these results are doubtful; see the notes after them.", "values": {"elastic constant C₁₁": 36.5, "elastic constant C₁₂": 8.3, "elastic constant C₁₃": -0.1, "elastic constant C₃₃": 0.1, "elastic constant C₄₄": 0.0}, "vCPU_hours": 0.31, "longest_run": "Our DFT code, revPBE relaxation in a fixed cell for the elastic constants (5 atoms, 256 k-points, 4 steps): 19 s on 16 vCPUs (Intel Xeon)"}, {"method": "RPBE", "program": "our DFT code", "structure_from": "RPBE", "calculation": "small strains", "qualified_as": {"elastic constant C₁₁": "from a calculation that gave no moduli", "elastic constant C₁₂": "from a calculation that gave no moduli", "elastic constant C₁₃": "from a calculation that gave no moduli", "elastic constant C₃₃": "from a calculation that gave no moduli", "elastic constant C₄₄": "from a calculation that gave no moduli"}, "caution": "Some of these results are doubtful; see the notes after them.", "values": {"elastic constant C₁₁": 39.6, "elastic constant C₁₂": 9.0, "elastic constant C₁₃": 0.4, "elastic constant C₃₃": 1.4, "elastic constant C₄₄": 0.0}, "vCPU_hours": 0.32, "longest_run": "Our DFT code, RPBE relaxation in a fixed cell for the elastic constants (5 atoms, 338 k-points, 4 steps): 18 s on 16 vCPUs (Intel Xeon)"}], "GGAs with dispersion forces": [{"method": "PBE+D3", "program": "our DFT code", "structure_from": "PBE+D3", "calculation": "small strains", "values": {"bulk modulus": 36.5, "isotropic shear modulus": 23.0, "isotropic Young's modulus": 57.0, "elastic constant C₁₁": 74.1, "elastic constant C₁₂": 17.9, "elastic constant C₁₃": 25.8, "elastic constant C₃₃": 46.6, "elastic constant C₄₄": 33.6}, "minus_measured": {"bulk modulus": -0.9, "isotropic shear modulus": 5.0, "isotropic Young's modulus": 10.0, "elastic constant C₁₁": 5.6, "elastic constant C₁₂": -3.9, "elastic constant C₁₃": -1.2, "elastic constant C₃₃": -1.1, "elastic constant C₄₄": 6.2}, "vCPU_hours": 1.9, "longest_run": "Our DFT code, PBE+D3 relaxation in a fixed cell for the elastic constants (5 atoms, 16×16×16 k-mesh, 4 steps): 2.1 min on 16 vCPUs (Intel Xeon)"}, {"method": "revPBE+D3", "program": "our DFT code", "structure_from": "revPBE+D3", "calculation": "small strains", "values": {"bulk modulus": 41.5, "isotropic shear modulus": 26.1, "isotropic Young's modulus": 64.7, "elastic constant C₁₁": 79.9, "elastic constant C₁₂": 17.9, "elastic constant C₁₃": 30.5, "elastic constant C₃₃": 56.9, "elastic constant C₄₄": 42.3}, "minus_measured": {"bulk modulus": 4.1, "isotropic shear modulus": 8.1, "isotropic Young's modulus": 17.7, "elastic constant C₁₁": 11.4, "elastic constant C₁₂": -3.9, "elastic constant C₁₃": 3.5, "elastic constant C₃₃": 9.2, "elastic constant C₄₄": 14.9}, "vCPU_hours": 2.3, "longest_run": "Our DFT code, revPBE+D3 relaxation in a fixed cell for the elastic constants (5 atoms, 16×16×16 k-mesh, 4 steps): 3.2 min on 16 vCPUs (Intel Xeon)"}, {"method": "rVV10", "program": "VASP 6.6.1", "structure_from": "rVV10", "calculation": "small strains", "values": {"bulk modulus": 31.1, "isotropic shear modulus": 18.0, "isotropic Young's modulus": 45.3, "elastic constant C₁₁": 64.4, "elastic constant C₁₂": 17.9, "elastic constant C₁₃": 21.4, "elastic constant C₃₃": 37.2, "elastic constant C₄₄": 22.4}, "minus_measured": {"bulk modulus": -6.3, "isotropic shear modulus": 0.0, "isotropic Young's modulus": -1.7, "elastic constant C₁₁": -4.1, "elastic constant C₁₂": -3.9, "elastic constant C₁₃": -5.6, "elastic constant C₃₃": -10.5, "elastic constant C₄₄": -5.0}}, {"method": "vdW-DF2", "program": "VASP 6.6.1", "structure_from": "vdW-DF2", "calculation": "small strains", "values": {"isotropic shear modulus": 12.4, "isotropic Young's modulus": 31.1, "elastic constant C₁₁": 51.8, "elastic constant C₁₂": 14.3, "elastic constant C₁₃": 12.9, "elastic constant C₃₃": 22.1, "elastic constant C₄₄": 11.2}, "minus_measured": {"isotropic shear modulus": -5.6, "isotropic Young's modulus": -15.9, "elastic constant C₁₁": -16.7, "elastic constant C₁₂": -7.5, "elastic constant C₁₃": -14.1, "elastic constant C₃₃": -25.6, "elastic constant C₄₄": -16.2}}, {"method": "vdW-DF2, Hill's mean", "program": "VASP 6.6.1", "structure_from": "vdW-DF2", "calculation": "small strains", "values": {"bulk modulus": 21.1}, "minus_measured": {"bulk modulus": -16.3}}, {"method": "vdW-DF2, Reuss's bound, as under hydrostatic pressure", "program": "VASP 6.6.1", "structure_from": "vdW-DF2", "calculation": "small strains", "values": {"bulk modulus": 19.2}, "minus_measured": {"bulk modulus": -18.2}}], "meta-GGAs": [{"method": "LAK", "program": "VASP 6.6.1", "structure_from": "LAK", "calculation": "small strains", "values": {"isotropic shear modulus": 12.6, "isotropic Young's modulus": 31.7, "elastic constant C₁₁": 56.7, "elastic constant C₁₂": 15.5, "elastic constant C₁₃": 12.3, "elastic constant C₃₃": 21.5, "elastic constant C₄₄": 9.7}, "minus_measured": {"isotropic shear modulus": -5.4, "isotropic Young's modulus": -15.3, "elastic constant C₁₁": -11.8, "elastic constant C₁₂": -6.3, "elastic constant C₁₃": -14.7, "elastic constant C₃₃": -26.2, "elastic constant C₄₄": -17.7}}, {"method": "LAK, Hill's mean", "program": "VASP 6.6.1", "structure_from": "LAK", "calculation": "small strains", "values": {"bulk modulus": 21.4}, "minus_measured": {"bulk modulus": -16.0}}, {"method": "LAK, Reuss's bound, as under hydrostatic pressure", "program": "VASP 6.6.1", "structure_from": "LAK", "calculation": "small strains", "values": {"bulk modulus": 18.9}, "minus_measured": {"bulk modulus": -18.5}}, {"method": "revTPSS", "program": "VASP 6.6.1", "structure_from": "revTPSS", "calculation": "small strains", "values": {"isotropic shear modulus": 16.3, "isotropic Young's modulus": 39.9, "elastic constant C₁₁": 60.9, "elastic constant C₁₂": 15.8, "elastic constant C₁₃": 14.7, "elastic constant C₃₃": 25.2, "elastic constant C₄₄": 18.5}, "minus_measured": {"isotropic shear modulus": -1.7, "isotropic Young's modulus": -7.1, "elastic constant C₁₁": -7.6, "elastic constant C₁₂": -6.0, "elastic constant C₁₃": -12.3, "elastic constant C₃₃": -22.5, "elastic constant C₄₄": -8.9}}, {"method": "revTPSS, Hill's mean", "program": "VASP 6.6.1", "structure_from": "revTPSS", "calculation": "small strains", "values": {"bulk modulus": 24.2}, "minus_measured": {"bulk modulus": -13.2}}, {"method": "revTPSS, Reuss's bound, as under hydrostatic pressure", "program": "VASP 6.6.1", "structure_from": "revTPSS", "calculation": "small strains", "values": {"bulk modulus": 22.0}, "minus_measured": {"bulk modulus": -15.4}}, {"method": "r²SCAN", "program": "our DFT code", "structure_from": "r²SCAN", "calculation": "small strains", "values": {"isotropic shear modulus": 13.2, "isotropic Young's modulus": 32.3, "elastic constant C₁₁": 61.5, "elastic constant C₁₂": 15.9, "elastic constant C₁₃": 10.1, "elastic constant C₃₃": 17.5, "elastic constant C₄₄": 9.7}, "minus_measured": {"isotropic shear modulus": -4.8, "isotropic Young's modulus": -14.7, "elastic constant C₁₁": -7.0, "elastic constant C₁₂": -5.9, "elastic constant C₁₃": -16.9, "elastic constant C₃₃": -30.2, "elastic constant C₄₄": -17.7}, "vCPU_hours": 0.55, "longest_run": "Our DFT code, r²SCAN relaxation in a fixed cell for the elastic constants (5 atoms, 392 k-points, 4 steps): 31 s on 16 vCPUs (Intel Xeon)", "time_is_shared_with": ["r²SCAN, Hill's mean", "r²SCAN, Reuss's bound, as under hydrostatic pressure"]}, {"method": "r²SCAN+D3", "program": "our DFT code", "structure_from": "r²SCAN+D3", "calculation": "small strains", "values": {"isotropic shear modulus": 18.2, "isotropic Young's modulus": 45.0, "elastic constant C₁₁": 69.4, "elastic constant C₁₂": 18.2, "elastic constant C₁₃": 17.7, "elastic constant C₃₃": 31.5, "elastic constant C₄₄": 19.0}, "minus_measured": {"isotropic shear modulus": 0.2, "isotropic Young's modulus": -2.0, "elastic constant C₁₁": 0.9, "elastic constant C₁₂": -3.6, "elastic constant C₁₃": -9.3, "elastic constant C₃₃": -16.2, "elastic constant C₄₄": -8.4}, "vCPU_hours": 0.57, "longest_run": "Our DFT code, r²SCAN+D3 relaxation in a fixed cell for the elastic constants (5 atoms, 392 k-points, 6 steps): 41 s on 16 vCPUs (Intel Xeon)", "time_is_shared_with": ["r²SCAN+D3, Hill's mean", "r²SCAN+D3, Reuss's bound, as under hydrostatic pressure"]}, {"method": "r²SCAN+D3, Hill's mean", "program": "our DFT code", "structure_from": "r²SCAN+D3", "calculation": "small strains", "values": {"bulk modulus": 28.8}, "minus_measured": {"bulk modulus": -8.6}, "vCPU_hours": 0.57, "longest_run": "Our DFT code, r²SCAN+D3 relaxation in a fixed cell for the elastic constants (5 atoms, 392 k-points, 6 steps): 41 s on 16 vCPUs (Intel Xeon)", "time_is_shared_with": ["r²SCAN+D3, Reuss's bound, as under hydrostatic pressure", "r²SCAN+D3"]}, {"method": "r²SCAN+D3, Reuss's bound, as under hydrostatic pressure", "program": "our DFT code", "structure_from": "r²SCAN+D3", "calculation": "small strains", "values": {"bulk modulus": 26.7}, "minus_measured": {"bulk modulus": -10.7}, "vCPU_hours": 0.57, "longest_run": "Our DFT code, r²SCAN+D3 relaxation in a fixed cell for the elastic constants (5 atoms, 392 k-points, 6 steps): 41 s on 16 vCPUs (Intel Xeon)", "time_is_shared_with": ["r²SCAN+D3, Hill's mean", "r²SCAN+D3"]}, {"method": "r²SCAN+D4", "program": "our DFT code", "structure_from": "r²SCAN+D4", "calculation": "small strains", "values": {"isotropic shear modulus": 16.8, "isotropic Young's modulus": 41.6, "elastic constant C₁₁": 67.2, "elastic constant C₁₂": 17.7, "elastic constant C₁₃": 15.6, "elastic constant C₃₃": 27.7, "elastic constant C₄₄": 16.3}, "minus_measured": {"isotropic shear modulus": -1.2, "isotropic Young's modulus": -5.4, "elastic constant C₁₁": -1.3, "elastic constant C₁₂": -4.1, "elastic constant C₁₃": -11.4, "elastic constant C₃₃": -20.0, "elastic constant C₄₄": -11.1}, "vCPU_hours": 0.63, "longest_run": "Our DFT code, r²SCAN+D4 relaxation in a fixed cell for the elastic constants (5 atoms, 392 k-points, 5 steps): 38 s on 16 vCPUs (Intel Xeon)", "time_is_shared_with": ["r²SCAN+D4, Hill's mean", "r²SCAN+D4, Reuss's bound, as under hydrostatic pressure"]}, {"method": "r²SCAN+D4, Hill's mean", "program": "our DFT code", "structure_from": "r²SCAN+D4", "calculation": "small strains", "values": {"bulk modulus": 26.4}, "minus_measured": {"bulk modulus": -11.0}, "vCPU_hours": 0.63, "longest_run": "Our DFT code, r²SCAN+D4 relaxation in a fixed cell for the elastic constants (5 atoms, 392 k-points, 5 steps): 38 s on 16 vCPUs (Intel Xeon)", "time_is_shared_with": ["r²SCAN+D4, Reuss's bound, as under hydrostatic pressure", "r²SCAN+D4"]}, {"method": "r²SCAN+D4, Reuss's bound, as under hydrostatic pressure", "program": "our DFT code", "structure_from": "r²SCAN+D4", "calculation": "small strains", "values": {"bulk modulus": 23.9}, "minus_measured": {"bulk modulus": -13.5}, "vCPU_hours": 0.63, "longest_run": "Our DFT code, r²SCAN+D4 relaxation in a fixed cell for the elastic constants (5 atoms, 392 k-points, 5 steps): 38 s on 16 vCPUs (Intel Xeon)", "time_is_shared_with": ["r²SCAN+D4, Hill's mean", "r²SCAN+D4"]}, {"method": "r²SCAN+rVV10", "program": "our DFT code", "structure_from": "r²SCAN+rVV10", "calculation": "small strains", "values": {"isotropic shear modulus": 18.3, "isotropic Young's modulus": 45.5, "elastic constant C₁₁": 70.1, "elastic constant C₁₂": 18.8, "elastic constant C₁₃": 18.5, "elastic constant C₃₃": 32.2, "elastic constant C₄₄": 19.5}, "minus_measured": {"isotropic shear modulus": 0.3, "isotropic Young's modulus": -1.5, "elastic constant C₁₁": 1.6, "elastic constant C₁₂": -3.0, "elastic constant C₁₃": -8.5, "elastic constant C₃₃": -15.5, "elastic constant C₄₄": -7.9}, "vCPU_hours": 0.69, "longest_run": "Our DFT code, r²SCAN+rVV10 relaxation in a fixed cell for the elastic constants (5 atoms, 392 k-points, 4 steps): 41 s on 16 vCPUs (Intel Xeon)", "time_is_shared_with": ["r²SCAN+rVV10, Hill's mean", "r²SCAN+rVV10, Reuss's bound, as under hydrostatic pressure"]}, {"method": "r²SCAN+rVV10, Hill's mean", "program": "our DFT code", "structure_from": "r²SCAN+rVV10", "calculation": "small strains", "values": {"bulk modulus": 29.5}, "minus_measured": {"bulk modulus": -7.9}, "vCPU_hours": 0.69, "longest_run": "Our DFT code, r²SCAN+rVV10 relaxation in a fixed cell for the elastic constants (5 atoms, 392 k-points, 4 steps): 41 s on 16 vCPUs (Intel Xeon)", "time_is_shared_with": ["r²SCAN+rVV10, Reuss's bound, as under hydrostatic pressure", "r²SCAN+rVV10"]}, {"method": "r²SCAN+rVV10, Reuss's bound, as under hydrostatic pressure", "program": "our DFT code", "structure_from": "r²SCAN+rVV10", "calculation": "small strains", "values": {"bulk modulus": 27.5}, "minus_measured": {"bulk modulus": -9.9}, "vCPU_hours": 0.69, "longest_run": "Our DFT code, r²SCAN+rVV10 relaxation in a fixed cell for the elastic constants (5 atoms, 392 k-points, 4 steps): 41 s on 16 vCPUs (Intel Xeon)", "time_is_shared_with": ["r²SCAN+rVV10, Hill's mean", "r²SCAN+rVV10"]}, {"method": "r²SCAN, Hill's mean", "program": "our DFT code", "structure_from": "r²SCAN", "calculation": "small strains", "values": {"bulk modulus": 19.8}, "minus_measured": {"bulk modulus": -17.6}, "vCPU_hours": 0.55, "longest_run": "Our DFT code, r²SCAN relaxation in a fixed cell for the elastic constants (5 atoms, 392 k-points, 4 steps): 31 s on 16 vCPUs (Intel Xeon)", "time_is_shared_with": ["r²SCAN, Reuss's bound, as under hydrostatic pressure", "r²SCAN"]}, {"method": "r²SCAN, Reuss's bound, as under hydrostatic pressure", "program": "our DFT code", "structure_from": "r²SCAN", "calculation": "small strains", "values": {"bulk modulus": 16.0}, "minus_measured": {"bulk modulus": -21.4}, "vCPU_hours": 0.55, "longest_run": "Our DFT code, r²SCAN relaxation in a fixed cell for the elastic constants (5 atoms, 392 k-points, 4 steps): 31 s on 16 vCPUs (Intel Xeon)", "time_is_shared_with": ["r²SCAN, Hill's mean", "r²SCAN"]}], "hybrid functionals": [{"method": "B3LYP", "program": "our DFT code", "structure_from": "B3LYP", "calculation": "small strains in a hybrid", "qualified_as": {"elastic constant C₁₁": "from a calculation that gave no moduli", "elastic constant C₁₂": "from a calculation that gave no moduli", "elastic constant C₁₃": "from a calculation that gave no moduli", "elastic constant C₃₃": "from a calculation that gave no moduli", "elastic constant C₄₄": "from a calculation that gave no moduli"}, "notes": ["Our DFT code strained the relaxed crystal in B3LYP. Its stresses are corrected for a coarse k-mesh by runs of r²SCAN."], "caution": "Some of these results are doubtful; see the notes after them.", "values": {"elastic constant C₁₁": 39.8, "elastic constant C₁₂": 9.3, "elastic constant C₁₃": 0.4, "elastic constant C₃₃": 0.4, "elastic constant C₄₄": -0.1}, "vCPU_hours": 2.5, "longest_run": "Our DFT code, B3LYP relaxation in a fixed cell for the elastic constants (5 atoms, 25 k-points, 5 steps): 2.2 min on 16 vCPUs (Intel Xeon)"}, {"method": "HSE06+D3", "program": "our DFT code", "structure_from": "HSE06+D3", "calculation": "small strains in HSE06", "notes": ["Our DFT code strained the relaxed crystal in HSE06+D3. Its stresses are corrected for a coarse k-mesh by runs of r²SCAN+rVV10."], "values": {"bulk modulus": 42.2, "isotropic shear modulus": 26.3, "isotropic Young's modulus": 65.3, "elastic constant C₁₁": 85.2, "elastic constant C₁₂": 20.8, "elastic constant C₁₃": 29.4, "elastic constant C₃₃": 54.8, "elastic constant C₄₄": 37.5}, "minus_measured": {"bulk modulus": 4.8, "isotropic shear modulus": 8.3, "isotropic Young's modulus": 18.3, "elastic constant C₁₁": 16.7, "elastic constant C₁₂": -1.0, "elastic constant C₁₃": 2.4, "elastic constant C₃₃": 7.1, "elastic constant C₄₄": 10.1}, "vCPU_hours": 12, "longest_run": "Our DFT code, HSE06+D3 relaxation in a fixed cell for the elastic constants (5 atoms, 50 k-points, 3 steps): 7.8 min on 16 vCPUs (Intel Xeon)"}, {"method": "HSEsol", "program": "our DFT code", "structure_from": "HSEsol", "calculation": "small strains in a hybrid", "notes": ["Our DFT code strained the relaxed crystal in HSEsol. Its stresses are corrected for a coarse k-mesh by runs of r²SCAN."], "values": {"isotropic shear modulus": 18.6, "isotropic Young's modulus": 45.9, "elastic constant C₁₁": 73.5, "elastic constant C₁₂": 19.8, "elastic constant C₁₃": 17.7, "elastic constant C₃₃": 29.3, "elastic constant C₄₄": 19.1}, "minus_measured": {"isotropic shear modulus": 0.6, "isotropic Young's modulus": -1.1, "elastic constant C₁₁": 5.0, "elastic constant C₁₂": -2.0, "elastic constant C₁₃": -9.3, "elastic constant C₃₃": -18.4, "elastic constant C₄₄": -8.3}, "vCPU_hours": 3.0, "longest_run": "Our DFT code, HSEsol relaxation in a fixed cell for the elastic constants (5 atoms, 50 k-points, 3 steps): 2.9 min on 16 vCPUs (Intel Xeon)", "time_is_shared_with": ["HSEsol, Hill's mean", "HSEsol, Reuss's bound, as under hydrostatic pressure"]}, {"method": "HSEsol, Hill's mean", "program": "our DFT code", "structure_from": "HSEsol", "calculation": "small strains in a hybrid", "notes": ["Our DFT code strained the relaxed crystal in HSEsol. Its stresses are corrected for a coarse k-mesh by runs of r²SCAN."], "values": {"bulk modulus": 28.9}, "minus_measured": {"bulk modulus": -8.5}, "vCPU_hours": 3.0, "longest_run": "Our DFT code, HSEsol relaxation in a fixed cell for the elastic constants (5 atoms, 50 k-points, 3 steps): 2.9 min on 16 vCPUs (Intel Xeon)", "time_is_shared_with": ["HSEsol, Reuss's bound, as under hydrostatic pressure", "HSEsol"]}, {"method": "HSEsol, Reuss's bound, as under hydrostatic pressure", "program": "our DFT code", "structure_from": "HSEsol", "calculation": "small strains in a hybrid", "notes": ["Our DFT code strained the relaxed crystal in HSEsol. Its stresses are corrected for a coarse k-mesh by runs of r²SCAN."], "values": {"bulk modulus": 26.0}, "minus_measured": {"bulk modulus": -11.4}, "vCPU_hours": 3.0, "longest_run": "Our DFT code, HSEsol relaxation in a fixed cell for the elastic constants (5 atoms, 50 k-points, 3 steps): 2.9 min on 16 vCPUs (Intel Xeon)", "time_is_shared_with": ["HSEsol, Hill's mean", "HSEsol"]}, {"method": "PBE0", "program": "our DFT code", "structure_from": "PBE0", "calculation": "small strains in a hybrid", "notes": ["Our DFT code strained the relaxed crystal in PBE0. Its stresses are corrected for a coarse k-mesh by runs of r²SCAN."], "values": {"isotropic shear modulus": 10.4, "isotropic Young's modulus": 26.1, "elastic constant C₁₁": 60.4, "elastic constant C₁₂": 16.5, "elastic constant C₁₃": 8.0, "elastic constant C₃₃": 13.2, "elastic constant C₄₄": 5.2}, "minus_measured": {"isotropic shear modulus": -7.6, "isotropic Young's modulus": -20.9, "elastic constant C₁₁": -8.1, "elastic constant C₁₂": -5.3, "elastic constant C₁₃": -19.0, "elastic constant C₃₃": -34.5, "elastic constant C₄₄": -22.2}, "vCPU_hours": 2.1, "longest_run": "Our DFT code, PBE0 relaxation in a fixed cell for the elastic constants (5 atoms, 49 k-points, 3 steps): 1.9 min on 16 vCPUs (Intel Xeon)", "time_is_shared_with": ["PBE0, Hill's mean", "PBE0, Reuss's bound, as under hydrostatic pressure"]}, {"method": "PBE0, Hill's mean", "program": "our DFT code", "structure_from": "PBE0", "calculation": "small strains in a hybrid", "notes": ["Our DFT code strained the relaxed crystal in PBE0. Its stresses are corrected for a coarse k-mesh by runs of r²SCAN."], "values": {"bulk modulus": 17.3}, "minus_measured": {"bulk modulus": -20.1}, "vCPU_hours": 2.1, "longest_run": "Our DFT code, PBE0 relaxation in a fixed cell for the elastic constants (5 atoms, 49 k-points, 3 steps): 1.9 min on 16 vCPUs (Intel Xeon)", "time_is_shared_with": ["PBE0, Reuss's bound, as under hydrostatic pressure", "PBE0"]}, {"method": "PBE0, Reuss's bound, as under hydrostatic pressure", "program": "our DFT code", "structure_from": "PBE0", "calculation": "small strains in a hybrid", "notes": ["Our DFT code strained the relaxed crystal in PBE0. Its stresses are corrected for a coarse k-mesh by runs of r²SCAN."], "values": {"bulk modulus": 12.4}, "minus_measured": {"bulk modulus": -25.0}, "vCPU_hours": 2.1, "longest_run": "Our DFT code, PBE0 relaxation in a fixed cell for the elastic constants (5 atoms, 49 k-points, 3 steps): 1.9 min on 16 vCPUs (Intel Xeon)", "time_is_shared_with": ["PBE0, Hill's mean", "PBE0"]}, {"method": "r²SCAN0", "program": "our DFT code", "structure_from": "r²SCAN0", "calculation": "small strains in a hybrid", "notes": ["Our DFT code strained the relaxed crystal in r²SCAN0. Its stresses are corrected for a coarse k-mesh by runs of r²SCAN."], "values": {"isotropic shear modulus": 12.8, "isotropic Young's modulus": 31.8, "elastic constant C₁₁": 66.3, "elastic constant C₁₂": 17.9, "elastic constant C₁₃": 9.9, "elastic constant C₃₃": 17.6, "elastic constant C₄₄": 7.7}, "minus_measured": {"isotropic shear modulus": -5.2, "isotropic Young's modulus": -15.2, "elastic constant C₁₁": -2.2, "elastic constant C₁₂": -3.9, "elastic constant C₁₃": -17.1, "elastic constant C₃₃": -30.1, "elastic constant C₄₄": -19.7}, "vCPU_hours": 3.4, "longest_run": "Our DFT code, r²SCAN0 relaxation in a fixed cell for the elastic constants (5 atoms, 50 k-points, 3 steps): 3.3 min on 16 vCPUs (Intel Xeon)", "time_is_shared_with": ["r²SCAN0, Hill's mean", "r²SCAN0, Reuss's bound, as under hydrostatic pressure"]}, {"method": "r²SCAN0, Hill's mean", "program": "our DFT code", "structure_from": "r²SCAN0", "calculation": "small strains in a hybrid", "notes": ["Our DFT code strained the relaxed crystal in r²SCAN0. Its stresses are corrected for a coarse k-mesh by runs of r²SCAN."], "values": {"bulk modulus": 20.6}, "minus_measured": {"bulk modulus": -16.8}, "vCPU_hours": 3.4, "longest_run": "Our DFT code, r²SCAN0 relaxation in a fixed cell for the elastic constants (5 atoms, 50 k-points, 3 steps): 3.3 min on 16 vCPUs (Intel Xeon)", "time_is_shared_with": ["r²SCAN0, Reuss's bound, as under hydrostatic pressure", "r²SCAN0"]}, {"method": "r²SCAN0, Reuss's bound, as under hydrostatic pressure", "program": "our DFT code", "structure_from": "r²SCAN0", "calculation": "small strains in a hybrid", "notes": ["Our DFT code strained the relaxed crystal in r²SCAN0. Its stresses are corrected for a coarse k-mesh by runs of r²SCAN."], "values": {"bulk modulus": 16.1}, "minus_measured": {"bulk modulus": -21.3}, "vCPU_hours": 3.4, "longest_run": "Our DFT code, r²SCAN0 relaxation in a fixed cell for the elastic constants (5 atoms, 50 k-points, 3 steps): 3.3 min on 16 vCPUs (Intel Xeon)", "time_is_shared_with": ["r²SCAN0, Hill's mean", "r²SCAN0"]}, {"method": "r²SCANh", "program": "our DFT code", "structure_from": "r²SCANh", "calculation": "small strains in a hybrid", "notes": ["Our DFT code strained the relaxed crystal in r²SCANh. Its stresses are corrected for a coarse k-mesh by runs of r²SCAN."], "values": {"isotropic shear modulus": 12.6, "isotropic Young's modulus": 31.3, "elastic constant C₁₁": 63.8, "elastic constant C₁₂": 16.7, "elastic constant C₁₃": 10.0, "elastic constant C₃₃": 17.6, "elastic constant C₄₄": 7.9}, "minus_measured": {"isotropic shear modulus": -5.4, "isotropic Young's modulus": -15.7, "elastic constant C₁₁": -4.7, "elastic constant C₁₂": -5.1, "elastic constant C₁₃": -17.0, "elastic constant C₃₃": -30.1, "elastic constant C₄₄": -19.5}, "vCPU_hours": 2.9, "longest_run": "Our DFT code, r²SCANh relaxation in a fixed cell for the elastic constants (5 atoms, 50 k-points, 3 steps): 4.0 min on 16 vCPUs (Intel Xeon)", "time_is_shared_with": ["r²SCANh, Hill's mean", "r²SCANh, Reuss's bound, as under hydrostatic pressure"]}, {"method": "r²SCANh, Hill's mean", "program": "our DFT code", "structure_from": "r²SCANh", "calculation": "small strains in a hybrid", "notes": ["Our DFT code strained the relaxed crystal in r²SCANh. Its stresses are corrected for a coarse k-mesh by runs of r²SCAN."], "values": {"bulk modulus": 20.2}, "minus_measured": {"bulk modulus": -17.2}, "vCPU_hours": 2.9, "longest_run": "Our DFT code, r²SCANh relaxation in a fixed cell for the elastic constants (5 atoms, 50 k-points, 3 steps): 4.0 min on 16 vCPUs (Intel Xeon)", "time_is_shared_with": ["r²SCANh, Reuss's bound, as under hydrostatic pressure", "r²SCANh"]}, {"method": "r²SCANh, Reuss's bound, as under hydrostatic pressure", "program": "our DFT code", "structure_from": "r²SCANh", "calculation": "small strains in a hybrid", "notes": ["Our DFT code strained the relaxed crystal in r²SCANh. Its stresses are corrected for a coarse k-mesh by runs of r²SCAN."], "values": {"bulk modulus": 16.1}, "minus_measured": {"bulk modulus": -21.3}, "vCPU_hours": 2.9, "longest_run": "Our DFT code, r²SCANh relaxation in a fixed cell for the elastic constants (5 atoms, 50 k-points, 3 steps): 4.0 min on 16 vCPUs (Intel Xeon)", "time_is_shared_with": ["r²SCANh, Hill's mean", "r²SCANh"]}]}, "without_a_value": [{"methods": ["small strains, on SCAN in VASP"], "why": "It ran, and gave no value of this that we count. Its report says: Stiffness: no reliable result. Two cells with opposite strains lie on average 0.04 meV per atom lower than they would if their stress were linear in the strain, so the stresses give no reliable elastic constants. That happens where the atoms are about to shift off their places, and any strain of that kind tips them."}], "notes_on_the_results": {"notes_on_several_methods": [{"methods": ["AM05", "BLYP", "revPBE", "RPBE", "B3LYP"], "note": "Its relaxation moved far from the starting structure, so its bonding may differ from the real crystal's."}, {"methods": ["AM05", "BLYP", "revPBE", "RPBE", "B3LYP"], "note": "Its layers, chains or molecules are all but unbound in this functional, so its volume probably depends on where the relaxation stopped."}]}}